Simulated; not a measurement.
{"formula": "Ni2P", "space_group": "P-62m", "property": "cell", "units": {"volume": "Å³ per atom", "a": "Å", "c": "Å"}, "notes": ["The measured volume is a single paper's, mostly at room temperature, and other papers' can differ from it by 1 or 2%.", "A calculated cell leaves out zero-point and thermal expansion, unless its method names them.", "The starting structure is a measured one from the Crystallography Open Database, with 9 atoms in the primitive cell.", "The ground states with a U are in PBE+U (U = 6.2 eV on Ni).", "Each ground state has the lowest of a few collinear magnetic orders, which needn't be the real crystal's.", "A method without structure_from relaxed the crystal itself. Its time sums all of its runs on this crystal, with any search of magnetic orders. A method with structure_from starts from that ground state, whose runs its time leaves out, and so does one with relaxed_again_from, which then relaxes the crystal by its own method. Runs on elements and free atoms, which many crystals share, are mostly left out too. Machines differ, so like runs' times can differ severalfold. K-points are counted before symmetry."], "measured": [{"quantity": "volume", "value": 11.17, "conditions": "at an unlisted temperature", "source": "Arkiv foer Kemi 23, 335, 1965; COD 1537576"}, {"quantity": "a", "value": 5.859, "conditions": "at an unlisted temperature", "source": "Arkiv foer Kemi 23, 335, 1965; COD 1537576"}, {"quantity": "c", "value": 3.382, "conditions": "at an unlisted temperature", "source": "Arkiv foer Kemi 23, 335, 1965; COD 1537576"}], "calculated": {"learned potentials": [{"method": "MACE-MPA-0 (a learned potential that was trained on PBE), at its own relaxed structure and not DFT's", "program": "UPET 0.3.1; MACE 0.3.16; ASE 3.30", "calculation": "a look by learned potentials", "values": {"volume": 11.1}, "minus_measured": {"volume": -0.07}, "vCPU_hours": 0.59, "longest_run": "The learned potentials MACE-MPA-0, PET-MAD, PET-OMat and PET-OMATPES, relaxation in each (38 atoms): 49 s on 4 vCPUs (AMD EPYC)", "time_is_shared_with": ["PET-OMATPES", "PET-OMat"]}, {"method": "PET-OMat (a learned potential that was trained on PBE), at its own relaxed structure and not DFT's", "program": "UPET 0.3.1; MACE 0.3.16; ASE 3.30", "calculation": "a look by learned potentials", "values": {"volume": 11.11}, "minus_measured": {"volume": -0.06}, "vCPU_hours": 0.59, "longest_run": "The learned potentials MACE-MPA-0, PET-MAD, PET-OMat and PET-OMATPES, relaxation in each (38 atoms): 49 s on 4 vCPUs (AMD EPYC)", "time_is_shared_with": ["PET-OMATPES", "MACE-MPA-0"]}, {"method": "PET-OMATPES (a learned potential that was trained on r²SCAN), at its own relaxed structure and not DFT's", "program": "UPET 0.3.1; MACE 0.3.16; ASE 3.30", "calculation": "a look by learned potentials", "values": {"volume": 10.88}, "minus_measured": {"volume": -0.29}, "vCPU_hours": 0.59, "longest_run": "The learned potentials MACE-MPA-0, PET-MAD, PET-OMat and PET-OMATPES, relaxation in each (38 atoms): 49 s on 4 vCPUs (AMD EPYC)", "time_is_shared_with": ["PET-OMat", "MACE-MPA-0"]}], "the local density approximation": [{"method": "LDA", "program": "our DFT code", "values": {"volume": 10.47, "a": 5.752, "c": 3.289}, "minus_measured": {"volume": -0.7, "a": -0.107, "c": -0.093}, "volume_above_measured_percent": -6.3, "magnetic_order": "none", "vCPU_hours": 0.067, "longest_run": "Our DFT code, LDA single point with band energies (9 atoms, 588 k-points, bands at 209 k-points): 17 s on 4 vCPUs (AMD EPYC)"}], "GGAs": [{"method": "AM05", "program": "VASP 6.6.1", "values": {"volume": 10.69, "a": 5.793, "c": 3.311}, "minus_measured": {"volume": -0.48, "a": -0.066, "c": -0.071}, "volume_above_measured_percent": -4.3, "magnetic_order": "none"}, {"method": "BLYP", "program": "our DFT code", "values": {"volume": 11.92, "a": 5.975, "c": 3.471}, "minus_measured": {"volume": 0.75, "a": 0.116, "c": 0.089}, "volume_above_measured_percent": 6.7, "magnetic_order": "none", "vCPU_hours": 0.18, "longest_run": "Our DFT code, BLYP single point (18 atoms, 180 k-points, spin-polarised, light settings): 27 s on 4 vCPUs (AMD EPYC)"}, {"method": "PBE", "program": "VASP 6.6.1", "values": {"volume": 11.22, "a": 5.878, "c": 3.375}, "minus_measured": {"volume": 0.05, "a": 0.019, "c": -0.007}, "volume_above_measured_percent": 0.4, "magnetic_order": "none"}, {"method": "PBE", "program": "our DFT code", "values": {"volume": 11.2, "a": 5.874, "c": 3.374}, "minus_measured": {"volume": 0.03, "a": 0.015, "c": -0.008}, "volume_above_measured_percent": 0.3, "magnetic_order": "none", "vCPU_hours": 0.17, "longest_run": "Our DFT code, PBE single point (18 atoms, 198 k-points, spin-polarised, light settings): 23 s on 4 vCPUs (AMD EPYC)"}, {"method": "PBEsol", "program": "our DFT code", "values": {"volume": 10.76, "a": 5.802, "c": 3.321}, "minus_measured": {"volume": -0.41, "a": -0.057, "c": -0.061}, "volume_above_measured_percent": -3.7, "magnetic_order": "none", "vCPU_hours": 0.066, "longest_run": "Our DFT code, PBEsol single point with band energies (9 atoms, 588 k-points, bands at 209 k-points): 15 s on 4 vCPUs (AMD EPYC)"}, {"method": "PBEsol", "program": "VASP 6.6.1", "values": {"volume": 10.77, "a": 5.806, "c": 3.32}, "minus_measured": {"volume": -0.4, "a": -0.053, "c": -0.062}, "volume_above_measured_percent": -3.6, "magnetic_order": "none"}, {"method": "revPBE", "program": "our DFT code", "values": {"volume": 11.39, "a": 5.904, "c": 3.397}, "minus_measured": {"volume": 0.22, "a": 0.045, "c": 0.015}, "volume_above_measured_percent": 2.0, "magnetic_order": "none", "vCPU_hours": 0.17, "longest_run": "Our DFT code, revPBE single point (18 atoms, 198 k-points, spin-polarised, light settings): 25 s on 4 vCPUs (AMD EPYC)"}, {"method": "RPBE", "program": "our DFT code", "values": {"volume": 11.47, "a": 5.915, "c": 3.406}, "minus_measured": {"volume": 0.3, "a": 0.056, "c": 0.024}, "volume_above_measured_percent": 2.7, "magnetic_order": "none", "vCPU_hours": 0.16, "longest_run": "Our DFT code, RPBE single point (18 atoms, 180 k-points, spin-polarised, light settings): 26 s on 4 vCPUs (AMD EPYC)"}], "GGAs with dispersion forces": [{"method": "BEEF-vdW", "program": "VASP 6.6.1", "values": {"volume": 11.31, "a": 5.899, "c": 3.379}, "minus_measured": {"volume": 0.14, "a": 0.04, "c": -0.003}, "volume_above_measured_percent": 1.3, "magnetic_order": "none"}, {"method": "optB86b-vdW", "program": "VASP 6.6.1", "values": {"volume": 11.04, "a": 5.851, "c": 3.35}, "minus_measured": {"volume": -0.13, "a": -0.008, "c": -0.032}, "volume_above_measured_percent": -1.2, "magnetic_order": "none"}, {"method": "optB88-vdW", "program": "VASP 6.6.1", "values": {"volume": 11.3, "a": 5.891, "c": 3.383}, "minus_measured": {"volume": 0.13, "a": 0.032, "c": 0.001}, "volume_above_measured_percent": 1.1, "magnetic_order": "none"}, {"method": "PBE+D3", "program": "our DFT code", "values": {"volume": 10.79, "a": 5.813, "c": 3.319}, "minus_measured": {"volume": -0.38, "a": -0.046, "c": -0.063}, "volume_above_measured_percent": -3.4, "magnetic_order": "none", "vCPU_hours": 0.07, "longest_run": "Our DFT code, PBE+D3 single point with band energies (9 atoms, 588 k-points, bands at 209 k-points): 17 s on 4 vCPUs (AMD EPYC)"}, {"method": "rev-vdW-DF2", "program": "VASP 6.6.1", "values": {"volume": 11.08, "a": 5.858, "c": 3.356}, "minus_measured": {"volume": -0.09, "a": -0.001, "c": -0.026}, "volume_above_measured_percent": -0.8, "magnetic_order": "none"}, {"method": "revPBE+D3", "program": "our DFT code", "values": {"volume": 10.57, "a": 5.782, "c": 3.285}, "minus_measured": {"volume": -0.6, "a": -0.077, "c": -0.097}, "volume_above_measured_percent": -5.4, "magnetic_order": "none", "vCPU_hours": 0.076, "longest_run": "Our DFT code, revPBE+D3 single point with band energies (9 atoms, 588 k-points, bands at 209 k-points): 16 s on 4 vCPUs (AMD EPYC)"}, {"method": "rVV10", "program": "VASP 6.6.1", "values": {"volume": 11.45, "a": 5.916, "c": 3.399}, "minus_measured": {"volume": 0.28, "a": 0.057, "c": 0.017}, "volume_above_measured_percent": 2.5, "magnetic_order": "none"}, {"method": "vdW-DF-cx", "program": "VASP 6.6.1", "values": {"volume": 10.88, "a": 5.826, "c": 3.331}, "minus_measured": {"volume": -0.29, "a": -0.033, "c": -0.051}, "volume_above_measured_percent": -2.6, "magnetic_order": "none"}, {"method": "vdW-DF2", "program": "VASP 6.6.1", "values": {"volume": 12.32, "a": 6.035, "c": 3.516}, "minus_measured": {"volume": 1.15, "a": 0.176, "c": 0.134}, "volume_above_measured_percent": 10.3, "magnetic_order": "none"}, {"method": "vdW-DF3-opt2", "program": "VASP 6.6.1", "values": {"volume": 11.04, "a": 5.852, "c": 3.351}, "minus_measured": {"volume": -0.13, "a": -0.007, "c": -0.031}, "volume_above_measured_percent": -1.1, "magnetic_order": "none"}], "meta-GGAs": [{"method": "LAK", "program": "VASP 6.6.1", "values": {"volume": 11.25, "a": 5.868, "c": 3.395}, "minus_measured": {"volume": 0.08, "a": 0.009, "c": 0.013}, "volume_above_measured_percent": 0.7, "magnetic_order": "none"}, {"method": "MS2", "program": "VASP 6.6.1", "values": {"volume": 10.77, "a": 5.799, "c": 3.328}, "minus_measured": {"volume": -0.4, "a": -0.06, "c": -0.054}, "volume_above_measured_percent": -3.6, "magnetic_order": "none"}, {"method": "OFR2", "program": "VASP 6.6.1", "values": {"volume": 10.88, "a": 5.816, "c": 3.341}, "minus_measured": {"volume": -0.29, "a": -0.043, "c": -0.041}, "volume_above_measured_percent": -2.6, "magnetic_order": "none"}, {"method": "revTPSS", "program": "VASP 6.6.1", "values": {"volume": 10.69, "a": 5.796, "c": 3.306}, "minus_measured": {"volume": -0.48, "a": -0.063, "c": -0.076}, "volume_above_measured_percent": -4.3, "magnetic_order": "none"}, {"method": "r²SCAN", "program": "our DFT code", "values": {"volume": 10.89, "a": 5.809, "c": 3.353}, "minus_measured": {"volume": -0.28, "a": -0.05, "c": -0.029}, "volume_above_measured_percent": -2.5, "magnetic_order": "none", "vCPU_hours": 0.37, "longest_run": "Our DFT code, r²SCAN relaxation (9 atoms, 539 k-points, 6 steps): 27 s on 4 vCPUs (Intel Xeon Platinum 8259CL)"}, {"method": "r²SCAN", "program": "VASP 6.6.1", "values": {"volume": 10.88, "a": 5.81, "c": 3.351}, "minus_measured": {"volume": -0.29, "a": -0.049, "c": -0.031}, "volume_above_measured_percent": -2.6, "magnetic_order": "none"}, {"method": "r²SCAN", "program": "ABINIT 10.8.3", "values": {"volume": 10.95, "a": 5.816, "c": 3.365}, "minus_measured": {"volume": -0.22, "a": -0.043, "c": -0.017}, "volume_above_measured_percent": -2.0, "magnetic_order": "none"}, {"method": "r²SCAN+D3", "program": "our DFT code", "values": {"volume": 10.7, "a": 5.782, "c": 3.327}, "minus_measured": {"volume": -0.47, "a": -0.077, "c": -0.055}, "volume_above_measured_percent": -4.2, "magnetic_order": "none", "vCPU_hours": 0.26, "longest_run": "Our DFT code, r²SCAN+D3 single point (9 atoms, 396 k-points, spin-polarised, light settings): 17 s on 4 vCPUs (AMD EPYC)"}, {"method": "r²SCAN+D4", "program": "our DFT code", "values": {"volume": 10.78, "a": 5.793, "c": 3.338}, "minus_measured": {"volume": -0.39, "a": -0.066, "c": -0.044}, "volume_above_measured_percent": -3.5, "magnetic_order": "none", "vCPU_hours": 0.27, "longest_run": "Our DFT code, r²SCAN+D4 single point (9 atoms, 396 k-points, spin-polarised, light settings): 20 s on 4 vCPUs (AMD EPYC)"}, {"method": "r²SCAN+rVV10", "program": "our DFT code", "values": {"volume": 10.8, "a": 5.796, "c": 3.34}, "minus_measured": {"volume": -0.37, "a": -0.063, "c": -0.042}, "volume_above_measured_percent": -3.4, "magnetic_order": "none", "vCPU_hours": 0.32, "longest_run": "Our DFT code, r²SCAN+rVV10 single point (9 atoms, 396 k-points, spin-polarised, light settings): 18 s on 4 vCPUs (AMD EPYC)"}, {"method": "r²SCAN-L", "program": "VASP 6.6.1", "values": {"volume": 11.16, "a": 5.862, "c": 3.374}, "minus_measured": {"volume": -0.01, "a": 0.003, "c": -0.008}, "volume_above_measured_percent": -0.1, "magnetic_order": "none"}], "functionals with a Hubbard U": [{"method": "PBE+U", "program": "our DFT code", "values": {"volume": 12.12, "a": 5.938, "c": 3.572}, "minus_measured": {"volume": 0.95, "a": 0.079, "c": 0.19}, "volume_above_measured_percent": 8.5, "magnetic_order": "ferrimagnetic", "vCPU_hours": 4.3, "longest_run": "Our DFT code, PBE+U relaxation (18 atoms, 240 k-points, spin-polarised, 12 steps): 7.2 min on 16 vCPUs (Intel Xeon)"}], "hybrid functionals": [{"method": "B3LYP", "program": "our DFT code", "values": {"volume": 11.28, "a": 5.897, "c": 3.373}, "minus_measured": {"volume": 0.11, "a": 0.038, "c": -0.009}, "volume_above_measured_percent": 1.0, "magnetic_order": "none", "vCPU_hours": 2.9, "longest_run": "Our DFT code, B3LYP relaxation (9 atoms, 200 k-points, 6 steps): 3.3 min on 16 vCPUs (AMD EPYC)"}, {"method": "HSE06", "program": "our DFT code", "values": {"volume": 10.73, "a": 5.808, "c": 3.306}, "minus_measured": {"volume": -0.44, "a": -0.051, "c": -0.076}, "volume_above_measured_percent": -3.9, "magnetic_order": "none", "vCPU_hours": 2.7, "longest_run": "Our DFT code, HSE06 relaxation (9 atoms, 200 k-points, 6 steps): 4.6 min on 16 vCPUs (Intel Xeon)"}, {"method": "HSE06+D3", "program": "our DFT code", "values": {"volume": 10.29, "a": 5.736, "c": 3.251}, "minus_measured": {"volume": -0.88, "a": -0.123, "c": -0.131}, "volume_above_measured_percent": -7.8, "magnetic_order": "none", "vCPU_hours": 2.9, "longest_run": "Our DFT code, HSE06+D3 relaxation (9 atoms, 200 k-points, 6 steps): 4.5 min on 16 vCPUs (Intel Xeon)"}, {"method": "HSEsol", "program": "our DFT code", "values": {"volume": 10.45, "a": 5.758, "c": 3.275}, "minus_measured": {"volume": -0.72, "a": -0.101, "c": -0.107}, "volume_above_measured_percent": -6.5, "magnetic_order": "none", "vCPU_hours": 2.2, "longest_run": "Our DFT code, HSEsol single point (9 atoms, 200 k-points, spin-polarised): 2.5 min on 16 vCPUs (AMD EPYC)"}, {"method": "PBE0", "program": "our DFT code", "values": {"volume": 10.7, "a": 5.807, "c": 3.299}, "minus_measured": {"volume": -0.47, "a": -0.052, "c": -0.083}, "volume_above_measured_percent": -4.2, "magnetic_order": "none", "vCPU_hours": 2.7, "longest_run": "Our DFT code, PBE0 single point (9 atoms, 200 k-points, spin-polarised): 3.1 min on 16 vCPUs (Intel Xeon)"}, {"method": "r²SCAN0", "program": "our DFT code", "values": {"volume": 10.71, "a": 5.774, "c": 3.34}, "minus_measured": {"volume": -0.46, "a": -0.085, "c": -0.042}, "volume_above_measured_percent": -4.1, "magnetic_order": "ferrimagnetic", "vCPU_hours": 14, "longest_run": "Our DFT code, r²SCAN0 relaxation (9 atoms, 200 k-points, spin-polarised, 6 steps): 26 min on 16 vCPUs (Intel Xeon)"}, {"method": "r²SCANh", "program": "our DFT code", "values": {"volume": 10.72, "a": 5.793, "c": 3.321}, "minus_measured": {"volume": -0.45, "a": -0.066, "c": -0.061}, "volume_above_measured_percent": -4.0, "magnetic_order": "none", "vCPU_hours": 2.5, "longest_run": "Our DFT code, r²SCANh relaxation (9 atoms, 200 k-points, 6 steps): 3.2 min on 16 vCPUs (AMD EPYC)"}]}, "without_a_value": [{"methods": ["SCAN in VASP"], "why": "Our set-up doesn't run it."}]}